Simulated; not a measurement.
{"formula": "GdMnO3", "space_group": "Pnma", "property": "cell", "units": {"volume": "Å³ per atom", "a": "Å", "b": "Å", "c": "Å"}, "notes": ["The measured volume is a single paper's, mostly at room temperature, and other papers' can differ from it by 1 or 2%.", "A calculated cell leaves out zero-point and thermal expansion, unless its method names them.", "The starting structure is a measured one from the Crystallography Open Database, with 20 atoms in the primitive cell.", "The ground states with a U are in r²SCAN+U (U = 1.7 eV on Mn) and PBE+U (U = 3.9 eV on Mn).", "Each ground state has the lowest of a few collinear magnetic orders, which needn't be the real crystal's.", "A method without structure_from relaxed the crystal itself. Its time sums all of its runs on this crystal, with any search of magnetic orders. A method with structure_from starts from that ground state, whose runs its time leaves out, and so does one with relaxed_again_from, which then relaxes the crystal by its own method. Runs on elements and free atoms, which many crystals share, are mostly left out too. Machines differ, so like runs' times can differ severalfold. K-points are counted before symmetry."], "notes_on_several_methods": [{"methods": ["LDA", "AM05", "PBEsol", "optB86b-vdW", "optB88-vdW", "PBE+D3", "rev-vdW-DF2", "revPBE+D3", "vdW-DF-cx", "vdW-DF3-opt2", "r²SCAN+D3", "r²SCAN+rVV10"], "note": "The ground state's runs didn't search the filling of the open d or f shell, so a state of lower energy, perhaps with a gap, may have been missed."}], "measured": [{"quantity": "volume", "value": 11.59, "conditions": "at an unlisted temperature", "source": "Mori et al., Materials Letters 54, 238, 2002; COD 1531806"}, {"quantity": "a", "value": 5.866, "conditions": "at an unlisted temperature", "source": "Mori et al., Materials Letters 54, 238, 2002; COD 1531806"}, {"quantity": "b", "value": 7.431, "conditions": "at an unlisted temperature", "source": "Mori et al., Materials Letters 54, 238, 2002; COD 1531806"}, {"quantity": "c", "value": 5.318, "conditions": "at an unlisted temperature", "source": "Mori et al., Materials Letters 54, 238, 2002; COD 1531806"}], "calculated": {"the local density approximation": [{"method": "LDA", "program": "our DFT code", "values": {"volume": 10.51, "a": 5.466, "b": 7.423, "c": 5.184}, "minus_measured": {"volume": -1.08, "a": -0.4, "b": -0.008, "c": -0.134}, "volume_above_measured_percent": -9.3, "magnetic_order": "ferrimagnetic", "vCPU_hours": 4.9, "longest_run": "Our DFT code, LDA single point (20 atoms, 96 k-points, spin-polarised, light settings): 3.0 min on 4 vCPUs (Intel Xeon)"}], "GGAs": [{"method": "AM05", "program": "VASP 6.6.1", "values": {"volume": 11.2, "a": 5.624, "b": 7.546, "c": 5.276}, "minus_measured": {"volume": -0.39, "a": -0.242, "b": 0.115, "c": -0.042}, "volume_above_measured_percent": -3.4, "magnetic_order": "ferrimagnetic"}, {"method": "BLYP", "program": "our DFT code", "values": {"volume": 12.33}, "minus_measured": {"volume": 0.74}, "volume_above_measured_percent": 6.4, "magnetic_order": "antiferromagnetic", "vCPU_hours": 4.4, "longest_run": "Our DFT code, BLYP single point with band energies (40 atoms, 80 k-points, bands at 111 k-points, spin-polarised): 3.0 min on 16 vCPUs (AMD EPYC)", "notes_on_the_results": {"notes": ["Its relaxed structure has space group P2_12_12_1."]}}, {"method": "PBE", "program": "our DFT code", "values": {"volume": 11.81, "a": 5.956, "b": 7.419, "c": 5.345}, "minus_measured": {"volume": 0.22, "a": 0.09, "b": -0.012, "c": 0.027}, "volume_above_measured_percent": 1.9, "magnetic_order": "antiferromagnetic", "vCPU_hours": 5.7, "longest_run": "Our DFT code, PBE single point with band energies (40 atoms, 96 k-points, bands at 100 k-points, spin-polarised): 2.6 min on 16 vCPUs (AMD EPYC)"}, {"method": "PBEsol", "program": "our DFT code", "values": {"volume": 11.16, "a": 5.619, "b": 7.533, "c": 5.271}, "minus_measured": {"volume": -0.43, "a": -0.247, "b": 0.102, "c": -0.047}, "volume_above_measured_percent": -3.8, "magnetic_order": "ferrimagnetic", "vCPU_hours": 3.9, "longest_run": "Our DFT code, PBEsol single point (20 atoms, 90 k-points, spin-polarised, light settings): 65 s on 4 vCPUs (Intel Xeon)"}, {"method": "revPBE", "program": "our DFT code", "values": {"volume": 12.16, "a": 5.998, "b": 7.492, "c": 5.412}, "minus_measured": {"volume": 0.57, "a": 0.132, "b": 0.061, "c": 0.094}, "volume_above_measured_percent": 4.9, "magnetic_order": "ferrimagnetic", "vCPU_hours": 2.9, "longest_run": "Our DFT code, revPBE single point (20 atoms, 160 k-points, spin-polarised): 76 s on 4 vCPUs (Intel Xeon)"}, {"method": "RPBE", "program": "our DFT code", "values": {"volume": 12.28, "a": 6.025, "b": 7.506, "c": 5.429}, "minus_measured": {"volume": 0.69, "a": 0.159, "b": 0.075, "c": 0.111}, "volume_above_measured_percent": 5.9, "magnetic_order": "ferrimagnetic", "vCPU_hours": 3.0, "longest_run": "Our DFT code, RPBE single point (20 atoms, 160 k-points, spin-polarised): 66 s on 4 vCPUs (Intel Xeon)"}], "GGAs with dispersion forces": [{"method": "BEEF-vdW", "program": "VASP 6.6.1", "values": {"volume": 12.11, "a": 5.968, "b": 7.503, "c": 5.411}, "minus_measured": {"volume": 0.52, "a": 0.102, "b": 0.072, "c": 0.093}, "volume_above_measured_percent": 4.5, "magnetic_order": "ferrimagnetic"}, {"method": "optB86b-vdW", "program": "VASP 6.6.1", "values": {"volume": 11.38, "a": 5.639, "b": 7.596, "c": 5.311}, "minus_measured": {"volume": -0.21, "a": -0.227, "b": 0.165, "c": -0.007}, "volume_above_measured_percent": -1.9, "magnetic_order": "ferrimagnetic"}, {"method": "optB88-vdW", "program": "VASP 6.6.1", "values": {"volume": 11.53, "a": 5.68, "b": 7.612, "c": 5.333}, "minus_measured": {"volume": -0.06, "a": -0.186, "b": 0.181, "c": 0.015}, "volume_above_measured_percent": -0.5, "magnetic_order": "ferrimagnetic"}, {"method": "PBE+D3", "program": "our DFT code", "values": {"volume": 11.41, "a": 5.659, "b": 7.591, "c": 5.311}, "minus_measured": {"volume": -0.18, "a": -0.207, "b": 0.16, "c": -0.007}, "volume_above_measured_percent": -1.6, "magnetic_order": "ferrimagnetic", "vCPU_hours": 4.6, "longest_run": "Our DFT code, PBE+D3 relaxation (20 atoms, 180 k-points, spin-polarised, 9 steps): 80 s on 16 vCPUs (Intel Xeon)"}, {"method": "rev-vdW-DF2", "program": "VASP 6.6.1", "values": {"volume": 11.41, "a": 5.656, "b": 7.593, "c": 5.314}, "minus_measured": {"volume": -0.18, "a": -0.21, "b": 0.162, "c": -0.004}, "volume_above_measured_percent": -1.5, "magnetic_order": "ferrimagnetic"}, {"method": "revPBE+D3", "program": "our DFT code", "values": {"volume": 11.44, "a": 5.65, "b": 7.611, "c": 5.319}, "minus_measured": {"volume": -0.15, "a": -0.216, "b": 0.18, "c": 0.001}, "volume_above_measured_percent": -1.3, "magnetic_order": "ferrimagnetic", "vCPU_hours": 5.0, "longest_run": "Our DFT code, revPBE+D3 relaxation (20 atoms, 180 k-points, spin-polarised, 8 steps): 2.4 min on 16 vCPUs (Intel Xeon)"}, {"method": "rVV10", "program": "VASP 6.6.1", "values": {"volume": 11.92, "a": 6.002, "b": 7.431, "c": 5.344}, "minus_measured": {"volume": 0.33, "a": 0.136, "b": 0.0, "c": 0.026}, "volume_above_measured_percent": 2.8, "magnetic_order": "antiferromagnetic, undecided"}, {"method": "vdW-DF-cx", "program": "VASP 6.6.1", "values": {"volume": 11.25, "a": 5.617, "b": 7.573, "c": 5.291}, "minus_measured": {"volume": -0.34, "a": -0.249, "b": 0.142, "c": -0.027}, "volume_above_measured_percent": -2.9, "magnetic_order": "ferrimagnetic"}, {"method": "vdW-DF2", "program": "VASP 6.6.1", "values": {"volume": 12.55, "a": 6.133, "b": 7.518, "c": 5.442}, "minus_measured": {"volume": 0.96, "a": 0.267, "b": 0.087, "c": 0.124}, "volume_above_measured_percent": 8.3, "magnetic_order": "antiferromagnetic, undecided"}, {"method": "vdW-DF3-opt2", "program": "VASP 6.6.1", "values": {"volume": 11.36, "a": 5.648, "b": 7.582, "c": 5.306}, "minus_measured": {"volume": -0.23, "a": -0.218, "b": 0.151, "c": -0.012}, "volume_above_measured_percent": -2.0, "magnetic_order": "ferrimagnetic"}], "meta-GGAs": [{"method": "LAK", "program": "VASP 6.6.1", "values": {"volume": 11.97, "a": 5.915, "b": 7.506, "c": 5.394}, "minus_measured": {"volume": 0.38, "a": 0.049, "b": 0.075, "c": 0.076}, "volume_above_measured_percent": 3.3, "magnetic_order": "ferrimagnetic"}, {"method": "r²SCAN", "program": "our DFT code", "values": {"volume": 11.58, "a": 5.836, "b": 7.45, "c": 5.329}, "minus_measured": {"volume": -0.01, "a": -0.03, "b": 0.019, "c": 0.011}, "volume_above_measured_percent": -0.1, "magnetic_order": "ferrimagnetic", "vCPU_hours": 4.0, "longest_run": "Our DFT code, r²SCAN relaxation (40 atoms, 36 k-points, spin-polarised, 5 steps): 1.9 min on 16 vCPUs (AMD EPYC)"}, {"method": "r²SCAN", "program": "VASP 6.6.1", "values": {"volume": 11.59, "a": 5.832, "b": 7.454, "c": 5.331}, "minus_measured": {"volume": 0.0, "a": -0.034, "b": 0.023, "c": 0.013}, "volume_above_measured_percent": 0.0, "magnetic_order": "ferrimagnetic"}, {"method": "r²SCAN+D3", "program": "our DFT code", "values": {"volume": 11.47, "a": 5.803, "b": 7.441, "c": 5.313}, "minus_measured": {"volume": -0.12, "a": -0.063, "b": 0.01, "c": -0.005}, "volume_above_measured_percent": -1.0, "magnetic_order": "ferrimagnetic, undecided", "vCPU_hours": 5.1, "longest_run": "Our DFT code, r²SCAN+D3 single point (40 atoms, 200 k-points, spin-polarised): 3.7 min on 16 vCPUs (AMD EPYC)"}, {"method": "r²SCAN+D4", "program": "our DFT code", "values": {"volume": 11.5, "a": 5.813, "b": 7.44, "c": 5.317}, "minus_measured": {"volume": -0.09, "a": -0.053, "b": 0.009, "c": -0.001}, "volume_above_measured_percent": -0.8, "magnetic_order": "ferrimagnetic", "vCPU_hours": 5.7, "longest_run": "Our DFT code, r²SCAN+D4 single point (40 atoms, 200 k-points, spin-polarised): 4.8 min on 16 vCPUs (Intel Xeon)"}, {"method": "r²SCAN+rVV10", "program": "our DFT code", "values": {"volume": 11.46, "a": 5.793, "b": 7.446, "c": 5.311}, "minus_measured": {"volume": -0.13, "a": -0.073, "b": 0.015, "c": -0.007}, "volume_above_measured_percent": -1.2, "magnetic_order": "ferrimagnetic, undecided", "vCPU_hours": 5.1, "longest_run": "Our DFT code, r²SCAN+rVV10 single point (40 atoms, 200 k-points, spin-polarised): 3.4 min on 16 vCPUs (AMD EPYC)"}], "functionals with a Hubbard U": [{"method": "PBE+U", "program": "our DFT code", "values": {"volume": 12.06, "a": 5.952, "b": 7.509, "c": 5.398}, "minus_measured": {"volume": 0.47, "a": 0.086, "b": 0.078, "c": 0.08}, "volume_above_measured_percent": 4.1, "magnetic_order": "ferrimagnetic", "vCPU_hours": 2.9, "longest_run": "Our DFT code, PBE+U single point (20 atoms, 54 k-points, spin-polarised, light settings): 84 s on 4 vCPUs (Intel Xeon)"}, {"method": "r²SCAN+U", "program": "our DFT code", "values": {"volume": 11.66, "a": 5.855, "b": 7.462, "c": 5.339}, "minus_measured": {"volume": 0.07, "a": -0.011, "b": 0.031, "c": 0.021}, "volume_above_measured_percent": 0.6, "magnetic_order": "ferrimagnetic", "vCPU_hours": 2.5, "longest_run": "Our DFT code, r²SCAN+U single point with band energies (20 atoms, 160 k-points, bands at 13 k-points, spin-polarised): 2.9 min on 4 vCPUs (AMD EPYC 7R43)"}], "hybrid functionals": [{"method": "B3LYP", "program": "our DFT code", "values": {"volume": 12.0, "a": 5.998, "b": 7.431, "c": 5.386}, "minus_measured": {"volume": 0.41, "a": 0.132, "b": 0.0, "c": 0.068}, "volume_above_measured_percent": 3.5, "magnetic_order": "ferrimagnetic", "vCPU_hours": 11, "longest_run": "Our DFT code, B3LYP relaxation (20 atoms, 32 k-points, spin-polarised, 7 steps): 7.4 min on 16 vCPUs (Intel Xeon)"}, {"method": "HSE06", "program": "our DFT code", "values": {"volume": 11.62, "a": 5.904, "b": 7.389, "c": 5.329}, "minus_measured": {"volume": 0.03, "a": 0.038, "b": -0.042, "c": 0.011}, "volume_above_measured_percent": 0.3, "magnetic_order": "ferrimagnetic", "vCPU_hours": 9.4, "longest_run": "Our DFT code, HSE06 single point (20 atoms, 32 k-points, spin-polarised): 4.8 min on 16 vCPUs (Intel Xeon)"}, {"method": "HSE06+D3", "program": "our DFT code", "values": {"volume": 11.32, "a": 5.828, "b": 7.36, "c": 5.279}, "minus_measured": {"volume": -0.27, "a": -0.038, "b": -0.071, "c": -0.039}, "volume_above_measured_percent": -2.3, "magnetic_order": "ferrimagnetic, undecided", "vCPU_hours": 18, "longest_run": "Our DFT code, HSE06+D3 relaxation (20 atoms, 64 k-points, spin-polarised, 5 steps): 6.9 min on 16 vCPUs (Intel Xeon)"}, {"method": "HSEsol", "program": "our DFT code", "values": {"volume": 11.3, "a": 5.838, "b": 7.332, "c": 5.278}, "minus_measured": {"volume": -0.29, "a": -0.028, "b": -0.099, "c": -0.04}, "volume_above_measured_percent": -2.5, "magnetic_order": "ferrimagnetic", "vCPU_hours": 17, "longest_run": "Our DFT code, HSEsol relaxation (20 atoms, 32 k-points, spin-polarised, 8 steps): 16 min on 16 vCPUs (Intel Xeon)"}, {"method": "PBE0", "program": "our DFT code", "values": {"volume": 11.63, "a": 5.906, "b": 7.387, "c": 5.329}, "minus_measured": {"volume": 0.04, "a": 0.04, "b": -0.044, "c": 0.011}, "volume_above_measured_percent": 0.3, "magnetic_order": "ferrimagnetic", "vCPU_hours": 11, "longest_run": "Our DFT code, PBE0 relaxation (20 atoms, 32 k-points, spin-polarised, 5 steps): 5.6 min on 16 vCPUs (Intel Xeon)"}, {"method": "r²SCAN0", "program": "our DFT code", "values": {"volume": 11.49, "a": 5.852, "b": 7.394, "c": 5.309}, "minus_measured": {"volume": -0.1, "a": -0.014, "b": -0.037, "c": -0.009}, "volume_above_measured_percent": -0.9, "magnetic_order": "ferrimagnetic", "vCPU_hours": 10, "longest_run": "Our DFT code, r²SCAN0 single point (20 atoms, 32 k-points, spin-polarised): 5.1 min on 16 vCPUs (Intel Xeon)"}, {"method": "r²SCANh", "program": "our DFT code", "values": {"volume": 11.55, "a": 5.863, "b": 7.413, "c": 5.315}, "minus_measured": {"volume": -0.04, "a": -0.003, "b": -0.018, "c": -0.003}, "volume_above_measured_percent": -0.4, "magnetic_order": "ferrimagnetic", "vCPU_hours": 9.1, "longest_run": "Our DFT code, r²SCANh single point (20 atoms, 32 k-points, spin-polarised): 4.4 min on 16 vCPUs (Intel Xeon)"}]}, "without_a_value": [{"methods": ["SCAN in VASP"], "why": "Our set-up doesn't run it."}, {"methods": ["revTPSS in VASP"], "why": "Our set-up doesn't run it."}, {"methods": ["MS2 in VASP"], "why": "Our set-up doesn't run it."}, {"methods": ["OFR2 in VASP"], "why": "Our set-up doesn't run it."}]}